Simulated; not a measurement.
{"formula": "NiCO3", "space_group": "R-3c", "property": "magnetic order and moments", "units": {"spin moment of Ni": "μB"}, "notes": ["A real order can be non-collinear, or repeat over a longer distance than any of the few arrangements that are calculated.", "An ordered moment that is measured by neutrons includes the orbital part, and in an antiferromagnet is lowered by zero-point fluctuations of the spins, while a calculated one is the spin within a sphere.", "An atom's calculated moment is the spin within a sphere whose radius is about 0.4 of its shortest bond. That isn't what is measured: in an ionic crystal it leaves out part of the ion's spin, a tenth in one test. So no difference from a measured moment is worked out.", "A calculated order is given here only by its sort, so an antiferromagnetic one may have another pattern than the measured one.", "The measured volume is a single paper's, mostly at room temperature, and other papers' can differ from it by 1 or 2%.", "A ground state's magnetic order is among collinear orders.", "A ground state's spin moment of Ni is of the spin within an atomic sphere.", "A hybrid's magnetic order is among a few collinear orders from r²SCAN's search.", "The starting structure is a measured one from the Crystallography Open Database, with 10 atoms in the primitive cell.", "The ground states with a U are in r²SCAN+U (U = 2.4 eV on Ni) and PBE+U (U = 6.2 eV on Ni).", "Each ground state has the lowest of a few collinear magnetic orders, which needn't be the real crystal's.", "A method without structure_from relaxed the crystal itself. Its time sums all of its runs on this crystal, with any search of magnetic orders. A method with structure_from starts from that ground state, whose runs its time leaves out, and so does one with relaxed_again_from, which then relaxes the crystal by its own method. Runs on elements and free atoms, which many crystals share, are mostly left out too. Machines differ, so like runs' times can differ severalfold. K-points are counted before symmetry."], "caution": "Some of these results are doubtful; see the notes after them.", "measured": [{"quantity": "magnetic order", "value": "antiferromagnetic", "conditions": "with ferromagnetic sheets alternating along c, slightly canted, at 4.5 K, by neutron diffraction, on a powder", "source": "Plumier et al., Physical Review B, 1983"}, {"quantity": "ordered moment of Ni", "value": 1.9, "conditions": "at 4.5 K, by neutron diffraction, on a powder", "source": "Plumier et al., Physical Review B, 1983"}], "calculated": {"the local density approximation": [{"method": "LDA", "program": "our DFT code", "values": {"magnetic order": "antiferromagnetic", "spin moment of Ni": 1.44}, "volume_above_measured_percent": -7.7, "vCPU_hours": 0.23, "longest_run": "Our DFT code, LDA single point (20 atoms, 100 k-points, spin-polarised, light settings): 35 s on 4 vCPUs (Intel Xeon)"}], "GGAs": [{"method": "AM05", "program": "VASP 6.6.1", "values": {"magnetic order": "antiferromagnetic", "spin moment of Ni": 1.49}, "volume_above_measured_percent": -2.4}, {"method": "BLYP", "program": "our DFT code", "values": {"magnetic order": "antiferromagnetic", "spin moment of Ni": 1.55}, "volume_above_measured_percent": 5.9, "vCPU_hours": 0.16, "longest_run": "Our DFT code, BLYP single point with band energies (10 atoms, 448 k-points, bands at 59 k-points, spin-polarised): 35 s on 4 vCPUs (Intel Xeon)"}, {"method": "PBE", "program": "VASP 6.6.1", "values": {"magnetic order": "antiferromagnetic", "spin moment of Ni": 1.55}, "volume_above_measured_percent": 2.1}, {"method": "PBE", "program": "our DFT code", "values": {"magnetic order": "antiferromagnetic", "spin moment of Ni": 1.55}, "volume_above_measured_percent": 2.0, "vCPU_hours": 0.14, "longest_run": "Our DFT code, PBE single point with band energies (10 atoms, 448 k-points, bands at 76 k-points, spin-polarised): 18 s on 4 vCPUs (AMD EPYC)"}, {"method": "PBEsol", "program": "our DFT code", "values": {"magnetic order": "antiferromagnetic", "spin moment of Ni": 1.51}, "volume_above_measured_percent": -3.4, "vCPU_hours": 0.2, "longest_run": "Our DFT code, PBEsol single point (20 atoms, 100 k-points, spin-polarised, light settings): 38 s on 4 vCPUs (Intel Xeon)"}, {"method": "PBEsol", "program": "VASP 6.6.1", "values": {"magnetic order": "antiferromagnetic", "spin moment of Ni": 1.51}, "volume_above_measured_percent": -3.2}, {"method": "revPBE", "program": "our DFT code", "values": {"magnetic order": "antiferromagnetic", "spin moment of Ni": 1.57}, "volume_above_measured_percent": 5.6, "vCPU_hours": 0.16, "longest_run": "Our DFT code, revPBE single point with band energies (10 atoms, 448 k-points, bands at 76 k-points, spin-polarised): 14 s on 4 vCPUs (AMD EPYC)"}, {"method": "RPBE", "program": "our DFT code", "values": {"magnetic order": "antiferromagnetic", "spin moment of Ni": 1.58}, "volume_above_measured_percent": 6.9, "vCPU_hours": 0.2, "longest_run": "Our DFT code, RPBE relaxation (10 atoms, 100 k-points, spin-polarised, 7 steps): 54 s on 4 vCPUs (Intel Xeon)"}], "GGAs with dispersion forces": [{"method": "BEEF-vdW", "program": "VASP 6.6.1", "values": {"magnetic order": "antiferromagnetic", "spin moment of Ni": 1.58}, "volume_above_measured_percent": 4.4}, {"method": "optB86b-vdW", "program": "VASP 6.6.1", "values": {"magnetic order": "antiferromagnetic", "spin moment of Ni": 1.53}, "volume_above_measured_percent": -1.1}, {"method": "optB88-vdW", "program": "VASP 6.6.1", "values": {"magnetic order": "antiferromagnetic", "spin moment of Ni": 1.54}, "volume_above_measured_percent": -0.1}, {"method": "PBE+D3", "program": "our DFT code", "caution": "Some of these results are doubtful; see the notes after them.", "values": {"magnetic order": "antiferromagnetic", "spin moment of Ni": 1.54}, "volume_above_measured_percent": -0.1, "vCPU_hours": 0.13, "longest_run": "Our DFT code, PBE+D3 single point with band energies (10 atoms, 448 k-points, bands at 97 k-points, spin-polarised): 18 s on 4 vCPUs (AMD EPYC)"}, {"method": "rev-vdW-DF2", "program": "VASP 6.6.1", "values": {"magnetic order": "antiferromagnetic", "spin moment of Ni": 1.53}, "volume_above_measured_percent": -0.9}, {"method": "rVV10", "program": "VASP 6.6.1", "values": {"magnetic order": "antiferromagnetic", "spin moment of Ni": 1.55}, "volume_above_measured_percent": 1.9}, {"method": "vdW-DF-cx", "program": "VASP 6.6.1", "values": {"magnetic order": "antiferromagnetic", "spin moment of Ni": 1.52}, "volume_above_measured_percent": -2.4}, {"method": "vdW-DF2", "program": "VASP 6.6.1", "values": {"magnetic order": "antiferromagnetic", "spin moment of Ni": 1.57}, "volume_above_measured_percent": 7.3}, {"method": "vdW-DF3-opt2", "program": "VASP 6.6.1", "values": {"magnetic order": "antiferromagnetic", "spin moment of Ni": 1.52}, "volume_above_measured_percent": -1.6}], "meta-GGAs": [{"method": "LAK", "program": "VASP 6.6.1", "values": {"magnetic order": "antiferromagnetic", "spin moment of Ni": 1.71}, "volume_above_measured_percent": 1.7}, {"method": "MS2", "program": "VASP 6.6.1", "values": {"magnetic order": "antiferromagnetic", "spin moment of Ni": 1.66}, "volume_above_measured_percent": -1.4}, {"method": "revTPSS", "program": "VASP 6.6.1", "values": {"magnetic order": "antiferromagnetic", "spin moment of Ni": 1.6}, "volume_above_measured_percent": -0.9}, {"method": "r²SCAN", "program": "our DFT code", "values": {"magnetic order": "antiferromagnetic", "spin moment of Ni": 1.67}, "volume_above_measured_percent": -1.5, "vCPU_hours": 0.28, "longest_run": "Our DFT code, r²SCAN relaxation (10 atoms, 100 k-points, spin-polarised, 5 steps): 84 s on 4 vCPUs (Intel Xeon)"}, {"method": "r²SCAN", "program": "VASP 6.6.1", "values": {"magnetic order": "antiferromagnetic", "spin moment of Ni": 1.67}, "volume_above_measured_percent": -1.4}, {"method": "r²SCAN", "program": "ABINIT 10.8.3", "values": {"magnetic order": "antiferromagnetic", "spin moment of Ni": 1.67}, "volume_above_measured_percent": -1.4}, {"method": "r²SCAN+D3", "program": "our DFT code", "caution": "Some of these results are doubtful; see the notes after them.", "values": {"magnetic order": "antiferromagnetic", "spin moment of Ni": 1.67}, "volume_above_measured_percent": -2.3, "vCPU_hours": 0.21, "longest_run": "Our DFT code, r²SCAN+D3 relaxation (10 atoms, 100 k-points, spin-polarised, 5 steps): 21 s on 4 vCPUs (AMD EPYC)"}, {"method": "r²SCAN+D4", "program": "our DFT code", "values": {"magnetic order": "antiferromagnetic", "spin moment of Ni": 1.67}, "volume_above_measured_percent": -2.3, "vCPU_hours": 0.3, "longest_run": "Our DFT code, r²SCAN+D4 relaxation (10 atoms, 100 k-points, spin-polarised, 5 steps): 86 s on 4 vCPUs (Intel Xeon)"}, {"method": "r²SCAN+rVV10", "program": "our DFT code", "values": {"magnetic order": "antiferromagnetic", "spin moment of Ni": 1.66}, "volume_above_measured_percent": -2.7, "vCPU_hours": 0.4, "longest_run": "Our DFT code, r²SCAN+rVV10 single point (10 atoms, 100 k-points, spin-polarised): 35 s on 4 vCPUs (Intel Xeon)"}], "functionals with a Hubbard U": [{"method": "PBE+U", "program": "our DFT code", "values": {"magnetic order": "antiferromagnetic", "spin moment of Ni": 1.74}, "volume_above_measured_percent": 4.7, "vCPU_hours": 0.19, "longest_run": "Our DFT code, PBE+U relaxation (10 atoms, 100 k-points, spin-polarised, 7 steps): 24 s on 4 vCPUs (AMD EPYC)"}, {"method": "r²SCAN+U", "program": "our DFT code", "values": {"magnetic order": "antiferromagnetic", "spin moment of Ni": 1.72}, "volume_above_measured_percent": -0.5, "vCPU_hours": 0.26, "longest_run": "Our DFT code, r²SCAN+U relaxation (10 atoms, 100 k-points, spin-polarised, 4 steps): 27 s on 4 vCPUs (AMD EPYC)"}], "hybrid functionals": [{"method": "B3LYP", "program": "our DFT code", "values": {"magnetic order": "antiferromagnetic", "spin moment of Ni": 1.72}, "volume_above_measured_percent": 2.6, "vCPU_hours": 0.91, "longest_run": "Our DFT code, B3LYP relaxation (10 atoms, 50 k-points, spin-polarised, 6 steps): 32 s on 16 vCPUs (Intel Xeon)"}, {"method": "HSE06", "program": "our DFT code", "values": {"magnetic order": "antiferromagnetic", "spin moment of Ni": 1.74}, "volume_above_measured_percent": -0.1, "vCPU_hours": 1.4, "longest_run": "Our DFT code, r²SCAN relaxation (10 atoms, 100 k-points, spin-polarised, 5 steps): 84 s on 4 vCPUs (Intel Xeon)"}, {"method": "HSE06+D3", "program": "our DFT code", "caution": "Some of these results are doubtful; see the notes after them.", "values": {"magnetic order": "antiferromagnetic", "spin moment of Ni": 1.74}, "volume_above_measured_percent": -2.0, "vCPU_hours": 1.5, "longest_run": "Our DFT code, HSE06+D3 relaxation (10 atoms, 50 k-points, spin-polarised, 5 steps): 65 s on 16 vCPUs (AMD EPYC)"}, {"method": "HSEsol", "program": "our DFT code", "values": {"magnetic order": "antiferromagnetic", "spin moment of Ni": 1.72}, "volume_above_measured_percent": -3.9, "vCPU_hours": 1.2, "longest_run": "Our DFT code, HSEsol relaxation (10 atoms, 50 k-points, spin-polarised, 4 steps): 58 s on 16 vCPUs (AMD EPYC)"}, {"method": "PBE0", "program": "our DFT code", "values": {"magnetic order": "antiferromagnetic", "spin moment of Ni": 1.74}, "volume_above_measured_percent": -0.3, "vCPU_hours": 0.94, "longest_run": "Our DFT code, PBE0 single point (10 atoms, 50 k-points, spin-polarised): 36 s on 16 vCPUs (AMD EPYC)"}, {"method": "r²SCAN0", "program": "our DFT code", "qualified_as": {"magnetic order": "undecided"}, "values": {"magnetic order": "antiferromagnetic", "spin moment of Ni": 1.77}, "volume_above_measured_percent": -2.1, "vCPU_hours": 0.94, "longest_run": "Our DFT code, r²SCAN0 single point (10 atoms, 50 k-points, spin-polarised): 34 s on 16 vCPUs (AMD EPYC)"}, {"method": "r²SCANh", "program": "our DFT code", "values": {"magnetic order": "antiferromagnetic", "spin moment of Ni": 1.72}, "volume_above_measured_percent": -1.7, "vCPU_hours": 0.78, "longest_run": "Our DFT code, r²SCANh single point (10 atoms, 50 k-points, spin-polarised): 29 s on 16 vCPUs (AMD EPYC)"}]}, "without_a_value": [{"methods": ["SCAN in VASP"], "why": "Our set-up doesn't run it."}, {"methods": ["r²SCAN-L in VASP"], "why": "Our set-up doesn't run it."}, {"methods": ["OFR2 in VASP"], "why": "Our set-up doesn't run it."}], "notes_on_the_results": {"notes_on_several_methods": [{"methods": ["PBE+D3", "revPBE+D3", "r²SCAN+D3", "HSE06+D3"], "note": "D3's coefficients change steeply with this crystal's size, which may have given it a false cell, energy, modulus or magnetic order."}]}}